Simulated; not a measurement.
{"formula": "Eu3In2P4", "space_group": "Pnnm", "property": "cell", "units": {"volume": "Å³ per atom", "a": "Å", "b": "Å", "c": "Å"}, "notes": ["The measured volume is a single paper's, mostly at room temperature, and other papers' can differ from it by 1 or 2%.", "A calculated cell leaves out zero-point and thermal expansion, unless its method names them.", "The starting structure is a measured one from the Crystallography Open Database, with 18 atoms in the primitive cell.", "Each ground state has the lowest of a few collinear magnetic orders, which needn't be the real crystal's.", "A method without structure_from relaxed the crystal itself. Its time sums all of its runs on this crystal, with any search of magnetic orders. A method with structure_from starts from that ground state, whose runs its time leaves out, and so does one with relaxed_again_from, which then relaxes the crystal by its own method. Runs on elements and free atoms, which many crystals share, are mostly left out too. Machines differ, so like runs' times can differ severalfold. K-points are counted before symmetry."], "notes_on_several_methods": [{"methods": ["r²SCAN", "r²SCAN+D3", "r²SCAN+D4", "r²SCAN+rVV10"], "note": "r²SCAN can make the volume of a compound of divalent Eu 5% too small. It also binds trivalent Eu too weakly, by about 0.6 eV for each Eu atom beyond its usual error, in our test against measurement."}], "measured": [{"quantity": "volume", "value": 25.59, "conditions": "at 90 K", "source": "Jiang et al., Inorganic Chemistry, 2005; COD 4309280"}, {"quantity": "a", "value": 6.699, "conditions": "at 90 K", "source": "Jiang et al., Inorganic Chemistry, 2005; COD 4309280"}, {"quantity": "b", "value": 16.097, "conditions": "at 90 K", "source": "Jiang et al., Inorganic Chemistry, 2005; COD 4309280"}, {"quantity": "c", "value": 4.271, "conditions": "at 90 K", "source": "Jiang et al., Inorganic Chemistry, 2005; COD 4309280"}], "calculated": {"the local density approximation": [{"method": "LDA", "program": "our DFT code", "values": {"volume": 22.88, "a": 6.298, "b": 15.542, "c": 4.207}, "minus_measured": {"volume": -2.71, "a": -0.401, "b": -0.555, "c": -0.064}, "volume_above_measured_percent": -10.6, "magnetic_order": "ferromagnetic", "vCPU_hours": 2.4, "longest_run": "Our DFT code, LDA single point (72 atoms, 54 k-points, spin-polarised, light settings): 72 s on 16 vCPUs (Intel Xeon)"}], "GGAs": [{"method": "AM05", "program": "VASP 6.6.1", "values": {"volume": 23.74, "a": 6.404, "b": 15.731, "c": 4.242}, "minus_measured": {"volume": -1.85, "a": -0.295, "b": -0.366, "c": -0.029}, "volume_above_measured_percent": -7.2, "magnetic_order": "ferromagnetic"}, {"method": "BLYP", "program": "our DFT code", "values": {"volume": 27.4, "a": 6.935, "b": 16.223, "c": 4.383}, "minus_measured": {"volume": 1.81, "a": 0.236, "b": 0.126, "c": 0.112}, "volume_above_measured_percent": 7.1, "magnetic_order": "ferromagnetic, undecided", "vCPU_hours": 4.2, "longest_run": "Our DFT code, BLYP single point (18 atoms, 216 k-points, spin-polarised): 3.0 min on 16 vCPUs (Intel Xeon)"}, {"method": "PBE", "program": "VASP 6.6.1", "values": {"volume": 25.1, "a": 6.569, "b": 15.977, "c": 4.304}, "minus_measured": {"volume": -0.49, "a": -0.13, "b": -0.12, "c": 0.033}, "volume_above_measured_percent": -1.9, "magnetic_order": "ferromagnetic"}, {"method": "PBE", "program": "our DFT code", "values": {"volume": 25.2, "a": 6.586, "b": 15.99, "c": 4.307}, "minus_measured": {"volume": -0.39, "a": -0.113, "b": -0.107, "c": 0.036}, "volume_above_measured_percent": -1.5, "magnetic_order": "ferromagnetic", "vCPU_hours": 2.7, "longest_run": "Our DFT code, PBE single point (36 atoms, 96 k-points, spin-polarised): 3.4 min on 16 vCPUs (Intel Xeon)"}, {"method": "PBEsol", "program": "our DFT code", "notes": ["PBEsol puts Eu's filled 4f levels too high, which narrows the gap of a compound of divalent Eu or closes it, and its volume can be 10% too small."], "values": {"volume": 23.7, "a": 6.391, "b": 15.725, "c": 4.245}, "minus_measured": {"volume": -1.89, "a": -0.308, "b": -0.372, "c": -0.026}, "volume_above_measured_percent": -7.4, "magnetic_order": "ferromagnetic", "vCPU_hours": 2.9, "longest_run": "Our DFT code, PBEsol single point with band energies (18 atoms, 216 k-points, bands at 126 k-points, spin-polarised): 80 s on 16 vCPUs (Intel Xeon)"}, {"method": "PBEsol", "program": "VASP 6.6.1", "values": {"volume": 23.57, "a": 6.37, "b": 15.712, "c": 4.239}, "minus_measured": {"volume": -2.02, "a": -0.329, "b": -0.385, "c": -0.032}, "volume_above_measured_percent": -7.9, "magnetic_order": "ferromagnetic"}, {"method": "revPBE", "program": "our DFT code", "values": {"volume": 26.07, "a": 6.721, "b": 16.111, "c": 4.334}, "minus_measured": {"volume": 0.48, "a": 0.022, "b": 0.014, "c": 0.063}, "volume_above_measured_percent": 1.9, "magnetic_order": "ferromagnetic", "vCPU_hours": 2.7, "longest_run": "Our DFT code, revPBE single point (18 atoms, 192 k-points, spin-polarised): 88 s on 16 vCPUs (Intel Xeon)"}, {"method": "RPBE", "program": "our DFT code", "values": {"volume": 26.42, "a": 6.779, "b": 16.149, "c": 4.344}, "minus_measured": {"volume": 0.83, "a": 0.08, "b": 0.052, "c": 0.073}, "volume_above_measured_percent": 3.3, "magnetic_order": "ferromagnetic", "vCPU_hours": 2.9, "longest_run": "Our DFT code, RPBE single point (72 atoms, 32 k-points, spin-polarised, light settings): 84 s on 16 vCPUs (AMD EPYC)"}], "GGAs with dispersion forces": [{"method": "BEEF-vdW", "program": "VASP 6.6.1", "values": {"volume": 26.1, "a": 6.719, "b": 16.135, "c": 4.334}, "minus_measured": {"volume": 0.51, "a": 0.02, "b": 0.038, "c": 0.063}, "volume_above_measured_percent": 2.0, "magnetic_order": "ferromagnetic, undecided"}, {"method": "optB86b-vdW", "program": "VASP 6.6.1", "values": {"volume": 24.39, "a": 6.447, "b": 15.845, "c": 4.297}, "minus_measured": {"volume": -1.2, "a": -0.252, "b": -0.252, "c": 0.026}, "volume_above_measured_percent": -4.7, "magnetic_order": "ferromagnetic"}, {"method": "optB88-vdW", "program": "VASP 6.6.1", "values": {"volume": 25.0, "a": 6.525, "b": 15.951, "c": 4.324}, "minus_measured": {"volume": -0.59, "a": -0.174, "b": -0.146, "c": 0.053}, "volume_above_measured_percent": -2.3, "magnetic_order": "ferromagnetic"}, {"method": "PBE+D3", "program": "our DFT code", "values": {"volume": 23.93, "a": 6.4, "b": 15.789, "c": 4.262}, "minus_measured": {"volume": -1.66, "a": -0.299, "b": -0.308, "c": -0.009}, "volume_above_measured_percent": -6.5, "magnetic_order": "ferromagnetic", "vCPU_hours": 2.9, "longest_run": "Our DFT code, PBE+D3 single point with band energies (18 atoms, 192 k-points, bands at 126 k-points, spin-polarised): 2.5 min on 16 vCPUs (Intel Xeon)"}, {"method": "rev-vdW-DF2", "program": "VASP 6.6.1", "values": {"volume": 24.47, "a": 6.458, "b": 15.894, "c": 4.292}, "minus_measured": {"volume": -1.12, "a": -0.241, "b": -0.203, "c": 0.021}, "volume_above_measured_percent": -4.3, "magnetic_order": "ferromagnetic"}, {"method": "revPBE+D3", "program": "our DFT code", "values": {"volume": 23.57, "a": 6.346, "b": 15.735, "c": 4.249}, "minus_measured": {"volume": -2.02, "a": -0.353, "b": -0.362, "c": -0.022}, "volume_above_measured_percent": -7.9, "magnetic_order": "ferromagnetic", "vCPU_hours": 2.6, "longest_run": "Our DFT code, revPBE+D3 single point (72 atoms, 54 k-points, spin-polarised, light settings): 67 s on 16 vCPUs (Intel Xeon)"}, {"method": "rVV10", "program": "VASP 6.6.1", "values": {"volume": 25.33, "a": 6.544, "b": 16.059, "c": 4.338}, "minus_measured": {"volume": -0.26, "a": -0.155, "b": -0.038, "c": 0.067}, "volume_above_measured_percent": -1.0, "magnetic_order": "ferromagnetic"}, {"method": "vdW-DF-cx", "program": "VASP 6.6.1", "values": {"volume": 23.92, "a": 6.387, "b": 15.79, "c": 4.269}, "minus_measured": {"volume": -1.67, "a": -0.312, "b": -0.307, "c": -0.002}, "volume_above_measured_percent": -6.5, "magnetic_order": "ferromagnetic"}, {"method": "vdW-DF2", "program": "VASP 6.6.1", "values": {"volume": 27.8, "a": 6.843, "b": 16.454, "c": 4.445}, "minus_measured": {"volume": 2.21, "a": 0.144, "b": 0.357, "c": 0.174}, "volume_above_measured_percent": 8.7, "magnetic_order": "ferromagnetic, undecided"}, {"method": "vdW-DF3-opt2", "program": "VASP 6.6.1", "values": {"volume": 24.33, "a": 6.439, "b": 15.867, "c": 4.287}, "minus_measured": {"volume": -1.26, "a": -0.26, "b": -0.23, "c": 0.016}, "volume_above_measured_percent": -4.9, "magnetic_order": "ferromagnetic"}], "meta-GGAs": [{"method": "LAK", "program": "VASP 6.6.1", "values": {"volume": 26.46, "a": 6.803, "b": 16.172, "c": 4.328}, "minus_measured": {"volume": 0.87, "a": 0.104, "b": 0.075, "c": 0.057}, "volume_above_measured_percent": 3.4, "magnetic_order": "ferromagnetic, undecided"}, {"method": "r²SCAN", "program": "our DFT code", "values": {"volume": 25.28, "a": 6.635, "b": 16.012, "c": 4.283}, "minus_measured": {"volume": -0.31, "a": -0.064, "b": -0.085, "c": 0.012}, "volume_above_measured_percent": -1.2, "magnetic_order": "ferromagnetic", "vCPU_hours": 3.1, "longest_run": "Our DFT code, r²SCAN single point with band energies (18 atoms, 192 k-points, bands at 126 k-points, spin-polarised): 2.0 min on 16 vCPUs (Intel Xeon)"}, {"method": "r²SCAN", "program": "VASP 6.6.1", "values": {"volume": 25.15, "a": 6.613, "b": 15.98, "c": 4.283}, "minus_measured": {"volume": -0.44, "a": -0.086, "b": -0.117, "c": 0.012}, "volume_above_measured_percent": -1.7, "magnetic_order": "ferromagnetic"}, {"method": "r²SCAN+D3", "program": "our DFT code", "values": {"volume": 24.71, "a": 6.547, "b": 15.924, "c": 4.265}, "minus_measured": {"volume": -0.88, "a": -0.152, "b": -0.173, "c": -0.006}, "volume_above_measured_percent": -3.4, "magnetic_order": "ferromagnetic", "vCPU_hours": 2.9, "longest_run": "Our DFT code, r²SCAN+D3 single point (72 atoms, 32 k-points, spin-polarised, light settings): 97 s on 16 vCPUs (Intel Xeon)"}, {"method": "r²SCAN+D4", "program": "our DFT code", "values": {"volume": 24.93, "a": 6.58, "b": 15.958, "c": 4.273}, "minus_measured": {"volume": -0.66, "a": -0.119, "b": -0.139, "c": 0.002}, "volume_above_measured_percent": -2.6, "magnetic_order": "ferromagnetic", "vCPU_hours": 3.2, "longest_run": "Our DFT code, r²SCAN+D4 single point with band energies (18 atoms, 192 k-points, bands at 126 k-points, spin-polarised): 1.8 min on 16 vCPUs (Intel Xeon)"}, {"method": "r²SCAN+rVV10", "program": "our DFT code", "values": {"volume": 24.78, "a": 6.549, "b": 15.943, "c": 4.272}, "minus_measured": {"volume": -0.81, "a": -0.15, "b": -0.154, "c": 0.001}, "volume_above_measured_percent": -3.2, "magnetic_order": "ferromagnetic", "vCPU_hours": 3.1, "longest_run": "Our DFT code, r²SCAN+rVV10 single point (72 atoms, 32 k-points, spin-polarised, light settings): 1.7 min on 16 vCPUs (AMD EPYC)"}], "hybrid functionals": [{"method": "B3LYP", "program": "our DFT code", "values": {"volume": 27.57, "a": 7.056, "b": 16.26, "c": 4.326}, "minus_measured": {"volume": 1.98, "a": 0.357, "b": 0.163, "c": 0.055}, "volume_above_measured_percent": 7.8, "magnetic_order": "ferromagnetic", "vCPU_hours": 48, "longest_run": "Our DFT code, B3LYP single point (18 atoms, 24 k-points, spin-polarised): 15 min on 16 vCPUs (Intel Xeon)"}, {"method": "HSE06", "program": "our DFT code", "values": {"volume": 26.13, "a": 6.839, "b": 16.09, "c": 4.274}, "minus_measured": {"volume": 0.54, "a": 0.14, "b": -0.007, "c": 0.003}, "volume_above_measured_percent": 2.1, "magnetic_order": "ferromagnetic", "vCPU_hours": 32, "longest_run": "Our DFT code, HSE06 single point with band energies (18 atoms, 30 k-points, bands at 9 k-points, spin-polarised): 11 min on 32 vCPUs (Intel Xeon)"}, {"method": "HSE06+D3", "program": "our DFT code", "values": {"volume": 24.37, "a": 6.536, "b": 15.863, "c": 4.232}, "minus_measured": {"volume": -1.22, "a": -0.163, "b": -0.234, "c": -0.039}, "volume_above_measured_percent": -4.7, "magnetic_order": "ferromagnetic", "vCPU_hours": 35, "longest_run": "Our DFT code, HSE06+D3 single point (18 atoms, 24 k-points, spin-polarised): 14 min on 16 vCPUs (Intel Xeon)"}, {"method": "HSEsol", "program": "our DFT code", "values": {"volume": 25.08, "a": 6.672, "b": 15.938, "c": 4.245}, "minus_measured": {"volume": -0.51, "a": -0.027, "b": -0.159, "c": -0.026}, "volume_above_measured_percent": -2.0, "magnetic_order": "ferromagnetic", "vCPU_hours": 127, "longest_run": "Our DFT code, HSEsol relaxation (18 atoms, 24 k-points, spin-polarised, 7 steps): 1.7 h on 16 vCPUs (AMD EPYC)"}, {"method": "PBE0", "program": "our DFT code", "values": {"volume": 26.1, "a": 6.842, "b": 16.079, "c": 4.27}, "minus_measured": {"volume": 0.51, "a": 0.143, "b": -0.018, "c": -0.001}, "volume_above_measured_percent": 2.0, "magnetic_order": "ferromagnetic", "vCPU_hours": 39, "longest_run": "Our DFT code, PBE0 single point (18 atoms, 24 k-points, spin-polarised): 26 min on 16 vCPUs (Intel Xeon)"}, {"method": "r²SCAN0", "program": "our DFT code", "values": {"volume": 26.13, "a": 6.845, "b": 16.107, "c": 4.266}, "minus_measured": {"volume": 0.54, "a": 0.146, "b": 0.01, "c": -0.005}, "volume_above_measured_percent": 2.1, "magnetic_order": "ferromagnetic, undecided", "vCPU_hours": 41, "longest_run": "Our DFT code, r²SCAN0 single point (18 atoms, 24 k-points, spin-polarised): 16 min on 16 vCPUs (AMD EPYC)"}, {"method": "r²SCANh", "program": "our DFT code", "values": {"volume": 25.71, "a": 6.735, "b": 16.067, "c": 4.276}, "minus_measured": {"volume": 0.12, "a": 0.036, "b": -0.03, "c": 0.005}, "volume_above_measured_percent": 0.5, "magnetic_order": "ferromagnetic, undecided", "vCPU_hours": 26, "longest_run": "Our DFT code, r²SCANh relaxation (18 atoms, 24 k-points, spin-polarised, 6 steps): 53 min on 16 vCPUs (Intel Xeon)"}]}, "without_a_value": [{"methods": ["SCAN in VASP"], "why": "Our set-up doesn't run it."}, {"methods": ["r²SCAN in ABINIT"], "why": "It gave no result. It was stopped before it finished."}, {"methods": ["revTPSS in VASP"], "why": "Our set-up doesn't run it."}, {"methods": ["MS2 in VASP"], "why": "Our set-up doesn't run it."}, {"methods": ["r²SCAN-L in VASP"], "why": "Our set-up doesn't run it."}, {"methods": ["OFR2 in VASP"], "why": "Our set-up doesn't run it."}]}